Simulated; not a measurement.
{"formula": "MnB", "space_group": "Pnma", "property": "magnetic order and moments", "units": {"net spin moment": "μB per formula unit"}, "notes": ["A real order can be non-collinear, or repeat over a longer distance than any of the few arrangements that are calculated.", "A measured moment includes the orbital part, which a calculation without spin–orbit coupling leaves out.", "The measured volume is a single paper's, mostly at room temperature, and other papers' can differ from it by 1 or 2%.", "A ground state's magnetic order is among collinear orders.", "A ground state's net spin moment is of the spins alone.", "A hybrid's magnetic order is among a few collinear orders from r²SCAN's search.", "The starting structure is a measured one from the Crystallography Open Database, with 8 atoms in the primitive cell.", "Each ground state has the lowest of a few collinear magnetic orders, which needn't be the real crystal's.", "A method without structure_from relaxed the crystal itself. Its time sums all of its runs on this crystal, with any search of magnetic orders. A method with structure_from starts from that ground state, whose runs its time leaves out, and so does one with relaxed_again_from, which then relaxes the crystal by its own method. Runs on elements and free atoms, which many crystals share, are mostly left out too. Machines differ, so like runs' times can differ severalfold. K-points are counted before symmetry."], "measured": [{"quantity": "magnetic order", "value": "ferromagnetic", "conditions": "at 5 K, by magnetometry, on a polycrystal", "source": "Ma et al., Scientific Reports, 2017"}, {"quantity": "net moment", "value": 1.84, "conditions": "at 10 K, by vibrating-sample magnetometry, on a single crystal", "source": "Kalyon et al., APL Materials, 2023"}], "calculated": {"the local density approximation": [{"method": "LDA", "program": "our DFT code", "values": {"magnetic order": "ferromagnetic", "net spin moment": 1.49}, "minus_measured": {"net spin moment": -0.35}, "volume_above_measured_percent": -9.1, "vCPU_hours": 1.0, "longest_run": "Our DFT code, LDA single point (16 atoms, 720 k-points, spin-polarised): 37 s on 16 vCPUs (AMD EPYC)"}], "GGAs": [{"method": "AM05", "program": "VASP 6.6.1", "values": {"magnetic order": "ferromagnetic", "net spin moment": 1.73}, "minus_measured": {"net spin moment": -0.11}, "volume_above_measured_percent": -6.5}, {"method": "BLYP", "program": "our DFT code", "values": {"magnetic order": "ferromagnetic", "net spin moment": 1.9}, "minus_measured": {"net spin moment": 0.06}, "volume_above_measured_percent": 0.7, "vCPU_hours": 0.69, "longest_run": "Our DFT code, BLYP relaxation (16 atoms, 280 k-points, spin-polarised, 7 steps): 30 s on 16 vCPUs (AMD EPYC)"}, {"method": "PBE", "program": "VASP 6.6.1", "values": {"magnetic order": "ferromagnetic", "net spin moment": 1.84}, "minus_measured": {"net spin moment": 0.0}, "volume_above_measured_percent": -2.9}, {"method": "PBE", "program": "our DFT code", "values": {"magnetic order": "ferromagnetic", "net spin moment": 1.84}, "minus_measured": {"net spin moment": 0.0}, "volume_above_measured_percent": -3.0, "vCPU_hours": 0.63, "longest_run": "Our DFT code, PBE single point with band energies (8 atoms, 1,296 k-points, bands at 510 k-points, spin-polarised): 20 s on 16 vCPUs (AMD EPYC)"}, {"method": "PBEsol", "program": "our DFT code", "values": {"magnetic order": "ferromagnetic", "net spin moment": 1.74}, "minus_measured": {"net spin moment": -0.1}, "volume_above_measured_percent": -6.0, "vCPU_hours": 0.72, "longest_run": "Our DFT code, PBEsol single point (32 atoms, 360 k-points, spin-polarised): 17 s on 16 vCPUs (AMD EPYC)"}, {"method": "PBEsol", "program": "VASP 6.6.1", "values": {"magnetic order": "ferromagnetic", "net spin moment": 1.74}, "minus_measured": {"net spin moment": -0.1}, "volume_above_measured_percent": -5.9}, {"method": "revPBE", "program": "our DFT code", "values": {"magnetic order": "ferromagnetic", "net spin moment": 1.9}, "minus_measured": {"net spin moment": 0.06}, "volume_above_measured_percent": -1.3, "vCPU_hours": 0.67, "longest_run": "Our DFT code, revPBE single point (16 atoms, 648 k-points, spin-polarised): 30 s on 16 vCPUs (Intel Xeon)"}, {"method": "RPBE", "program": "our DFT code", "values": {"magnetic order": "ferromagnetic", "net spin moment": 1.92}, "minus_measured": {"net spin moment": 0.08}, "volume_above_measured_percent": -0.7, "vCPU_hours": 0.75, "longest_run": "Our DFT code, RPBE single point (16 atoms, 240 k-points, spin-polarised, light settings): 34 s on 16 vCPUs (Intel Xeon)"}], "GGAs with dispersion forces": [{"method": "BEEF-vdW", "program": "VASP 6.6.1", "values": {"magnetic order": "ferromagnetic", "net spin moment": 1.94}, "minus_measured": {"net spin moment": 0.1}, "volume_above_measured_percent": -2.0}, {"method": "optB86b-vdW", "program": "VASP 6.6.1", "values": {"magnetic order": "ferromagnetic", "net spin moment": 1.84}, "minus_measured": {"net spin moment": 0.0}, "volume_above_measured_percent": -3.8}, {"method": "optB88-vdW", "program": "VASP 6.6.1", "values": {"magnetic order": "ferromagnetic", "net spin moment": 1.86}, "minus_measured": {"net spin moment": 0.02}, "volume_above_measured_percent": -2.6}, {"method": "PBE+D3", "program": "our DFT code", "values": {"magnetic order": "ferromagnetic", "net spin moment": 1.79}, "minus_measured": {"net spin moment": -0.05}, "volume_above_measured_percent": -5.3, "vCPU_hours": 0.96, "longest_run": "Our DFT code, PBE+D3 relaxation (32 atoms, 160 k-points, spin-polarised, 6 steps): 66 s on 16 vCPUs (Intel Xeon)"}, {"method": "rev-vdW-DF2", "program": "VASP 6.6.1", "values": {"magnetic order": "ferromagnetic", "net spin moment": 1.82}, "minus_measured": {"net spin moment": -0.02}, "volume_above_measured_percent": -3.9}, {"method": "revPBE+D3", "program": "our DFT code", "values": {"magnetic order": "ferromagnetic", "net spin moment": 1.8}, "minus_measured": {"net spin moment": -0.04}, "volume_above_measured_percent": -6.0, "vCPU_hours": 0.84, "longest_run": "Our DFT code, revPBE+D3 single point (32 atoms, 360 k-points, spin-polarised): 30 s on 16 vCPUs (AMD EPYC)"}, {"method": "rVV10", "program": "VASP 6.6.1", "values": {"magnetic order": "ferromagnetic", "net spin moment": 1.74}, "minus_measured": {"net spin moment": -0.1}, "volume_above_measured_percent": -2.6}, {"method": "vdW-DF-cx", "program": "VASP 6.6.1", "values": {"magnetic order": "ferromagnetic", "net spin moment": 1.81}, "minus_measured": {"net spin moment": -0.03}, "volume_above_measured_percent": -4.6}, {"method": "vdW-DF2", "program": "VASP 6.6.1", "values": {"magnetic order": "ferromagnetic", "net spin moment": 1.88}, "minus_measured": {"net spin moment": 0.04}, "volume_above_measured_percent": 1.6}, {"method": "vdW-DF3-opt2", "program": "VASP 6.6.1", "values": {"magnetic order": "ferromagnetic", "net spin moment": 1.8}, "minus_measured": {"net spin moment": -0.04}, "volume_above_measured_percent": -4.3}], "meta-GGAs": [{"method": "LAK", "program": "VASP 6.6.1", "values": {"magnetic order": "ferromagnetic", "net spin moment": 2.37}, "minus_measured": {"net spin moment": 0.53}, "volume_above_measured_percent": 2.2}, {"method": "MS2", "program": "VASP 6.6.1", "notes": ["In our tests on magnetic metals, MS2's runs in VASP on one structure settled in states up to 0.17 eV per atom apart."], "values": {"magnetic order": "ferromagnetic", "net spin moment": 1.91}, "minus_measured": {"net spin moment": 0.07}, "volume_above_measured_percent": -4.0}, {"method": "revTPSS", "program": "VASP 6.6.1", "values": {"magnetic order": "ferromagnetic", "net spin moment": 1.85}, "minus_measured": {"net spin moment": 0.01}, "volume_above_measured_percent": -5.0}, {"method": "r²SCAN", "program": "our DFT code", "notes": ["In our tests r²SCAN made most magnetic metals' net moments too large, a few by over half. A weak moment can be several times too large, and even a large one may not be real."], "values": {"magnetic order": "ferromagnetic", "net spin moment": 2.08}, "minus_measured": {"net spin moment": 0.24}, "volume_above_measured_percent": -3.1, "vCPU_hours": 1.1, "longest_run": "Our DFT code, r²SCAN relaxation (16 atoms, 324 k-points, spin-polarised, 8 steps): 62 s on 16 vCPUs (AMD EPYC)"}, {"method": "r²SCAN", "program": "VASP 6.6.1", "notes": ["In our tests r²SCAN made most magnetic metals' net moments too large, a few by over half. A weak moment can be several times too large, and even a large one may not be real."], "values": {"magnetic order": "ferromagnetic", "net spin moment": 2.09}, "minus_measured": {"net spin moment": 0.25}, "volume_above_measured_percent": -2.9}, {"method": "r²SCAN", "program": "ABINIT 10.8.3", "notes": ["In our tests r²SCAN made most magnetic metals' net moments too large, a few by over half. A weak moment can be several times too large, and even a large one may not be real."], "values": {"magnetic order": "ferromagnetic", "net spin moment": 2.09}, "minus_measured": {"net spin moment": 0.25}, "volume_above_measured_percent": -2.7}, {"method": "r²SCAN+D3", "program": "our DFT code", "notes": ["In our tests, without D3, r²SCAN made most magnetic metals' net moments too large, a few by over half. A weak moment can be several times too large, and even a large one may not be real."], "values": {"magnetic order": "ferromagnetic", "net spin moment": 2.07}, "minus_measured": {"net spin moment": 0.23}, "volume_above_measured_percent": -4.1, "vCPU_hours": 0.71, "longest_run": "Our DFT code, r²SCAN+D3 single point with band energies (8 atoms, 1,296 k-points, bands at 510 k-points, spin-polarised): 17 s on 16 vCPUs (AMD EPYC)"}, {"method": "r²SCAN+D4", "program": "our DFT code", "notes": ["In our tests, without D4, r²SCAN made most magnetic metals' net moments too large, a few by over half. A weak moment can be several times too large, and even a large one may not be real."], "values": {"magnetic order": "ferromagnetic", "net spin moment": 2.07}, "minus_measured": {"net spin moment": 0.23}, "volume_above_measured_percent": -4.0, "vCPU_hours": 0.9, "longest_run": "Our DFT code, r²SCAN+D4 single point (8 atoms, 1,296 k-points, spin-polarised): 23 s on 16 vCPUs (AMD EPYC)"}, {"method": "r²SCAN+rVV10", "program": "our DFT code", "notes": ["In our tests, without rVV10, r²SCAN made most magnetic metals' net moments too large, a few by over half. A weak moment can be several times too large, and even a large one may not be real."], "values": {"magnetic order": "ferromagnetic", "net spin moment": 2.08}, "minus_measured": {"net spin moment": 0.24}, "volume_above_measured_percent": -3.6, "vCPU_hours": 0.86, "longest_run": "Our DFT code, r²SCAN+rVV10 single point (16 atoms, 245 k-points, spin-polarised, light settings): 15 s on 16 vCPUs (Intel Xeon)"}, {"method": "SCAN", "program": "VASP 6.6.1", "values": {"magnetic order": "ferromagnetic", "net spin moment": 2.06}, "minus_measured": {"net spin moment": 0.22}, "volume_above_measured_percent": -3.7}], "hybrid functionals": [{"method": "B3LYP", "program": "our DFT code", "qualified_as": {"magnetic order": "undecided"}, "notes": ["In a magnetic alloy or element, B3LYP has several states of the d orbitals, and one of lower symmetry may lie below this one. In our tests in HSE06 one did in four of eight such metals, by 0.04 to 0.21 eV per atom. Opposed spins can themselves lower the symmetry and reach such a state, so the difference between the two orders may be off by as much."], "values": {"magnetic order": "ferromagnetic", "net spin moment": 2.36}, "minus_measured": {"net spin moment": 0.52}, "volume_above_measured_percent": 1.4, "vCPU_hours": 28, "longest_run": "Our DFT code, B3LYP relaxation (16 atoms, 108 k-points, spin-polarised, 11 steps): 50 min on 16 vCPUs (AMD EPYC)"}, {"method": "HSE06", "program": "our DFT code", "notes": ["In a magnetic alloy or element, HSE06 has several states of the d orbitals, and one of lower symmetry may lie below this one. In our tests in HSE06 one did in four of eight such metals, by 0.04 to 0.21 eV per atom. Opposed spins can themselves lower the symmetry and reach such a state, so the difference between the two orders may be off by as much."], "values": {"magnetic order": "ferromagnetic", "net spin moment": 3.14}, "minus_measured": {"net spin moment": 1.3}, "volume_above_measured_percent": 8.6, "vCPU_hours": 22, "longest_run": "Our DFT code, HSE06 relaxation (16 atoms, 108 k-points, spin-polarised, 11 steps): 37 min on 16 vCPUs (AMD EPYC)"}, {"method": "HSE06+D3", "program": "our DFT code", "notes": ["In a magnetic alloy or element, HSE06+D3 has several states of the d orbitals, and one of lower symmetry may lie below this one. In our tests in HSE06 one did in four of eight such metals, by 0.04 to 0.21 eV per atom. Opposed spins can themselves lower the symmetry and reach such a state, so the difference between the two orders may be off by as much."], "values": {"magnetic order": "ferromagnetic", "net spin moment": 3.01}, "minus_measured": {"net spin moment": 1.17}, "volume_above_measured_percent": 3.8, "vCPU_hours": 11, "longest_run": "Our DFT code, HSE06+D3 relaxation (16 atoms, 108 k-points, spin-polarised, 7 steps): 15 min on 16 vCPUs (AMD EPYC)"}, {"method": "HSEsol", "program": "our DFT code", "notes": ["In a magnetic alloy or element, HSEsol has several states of the d orbitals, and one of lower symmetry may lie below this one. In our tests in HSE06 one did in four of eight such metals, by 0.04 to 0.21 eV per atom. Opposed spins can themselves lower the symmetry and reach such a state, so the difference between the two orders may be off by as much."], "values": {"magnetic order": "ferromagnetic", "net spin moment": 2.98}, "minus_measured": {"net spin moment": 1.14}, "volume_above_measured_percent": 3.9, "vCPU_hours": 14, "longest_run": "Our DFT code, HSEsol relaxation (16 atoms, 108 k-points, spin-polarised, 7 steps): 17 min on 16 vCPUs (AMD EPYC)"}, {"method": "PBE0", "program": "our DFT code", "notes": ["In a magnetic alloy or element, PBE0 has several states of the d orbitals, and one of lower symmetry may lie below this one. In our tests in HSE06 one did in four of eight such metals, by 0.04 to 0.21 eV per atom. Opposed spins can themselves lower the symmetry and reach such a state, so the difference between the two orders may be off by as much."], "values": {"magnetic order": "ferromagnetic", "net spin moment": 3.06}, "minus_measured": {"net spin moment": 1.22}, "volume_above_measured_percent": 7.2, "vCPU_hours": 25, "longest_run": "Our DFT code, PBE0 relaxation (16 atoms, 108 k-points, spin-polarised, 9 steps): 36 min on 16 vCPUs (AMD EPYC)"}, {"method": "r²SCAN0", "program": "our DFT code", "qualified_as": {"magnetic order": "undecided"}, "notes": ["In a magnetic alloy or element, r²SCAN0 has several states of the d orbitals, and one of lower symmetry may lie below this one. In our tests in HSE06 one did in four of eight such metals, by 0.04 to 0.21 eV per atom. Opposed spins can themselves lower the symmetry and reach such a state, so the difference between the two orders may be off by as much."], "values": {"magnetic order": "ferromagnetic", "net spin moment": 3.35}, "minus_measured": {"net spin moment": 1.51}, "volume_above_measured_percent": 12.1, "vCPU_hours": 36, "longest_run": "Our DFT code, r²SCAN0 relaxation (16 atoms, 108 k-points, spin-polarised, 12 steps): 45 min on 16 vCPUs (AMD EPYC)"}, {"method": "r²SCANh", "program": "our DFT code", "notes": ["In a magnetic alloy or element, r²SCANh has several states of the d orbitals, and one of lower symmetry may lie below this one. In our tests in HSE06 one did in four of eight such metals, by 0.04 to 0.21 eV per atom. Opposed spins can themselves lower the symmetry and reach such a state, so the difference between the two orders may be off by as much."], "values": {"magnetic order": "ferromagnetic", "net spin moment": 2.28}, "minus_measured": {"net spin moment": 0.44}, "volume_above_measured_percent": -2.1, "vCPU_hours": 11, "longest_run": "Our DFT code, r²SCANh relaxation (16 atoms, 108 k-points, spin-polarised, 9 steps): 18 min on 16 vCPUs (AMD EPYC)"}]}, "without_a_value": [{"methods": ["PBE+U in our DFT code"], "why": "Our set-up doesn't run it: PBE+U's Hubbard U and elements' energies were fitted to oxides, and don't hold in an alloy."}, {"methods": ["r²SCAN-L in VASP"], "why": "Our set-up doesn't run it."}, {"methods": ["OFR2 in VASP"], "why": "Our set-up doesn't run it."}]}